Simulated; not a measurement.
{"formula": "Ta2C", "space_group": "P-3m1", "property": "formation and cohesive energy", "units": {"formation energy": "eV per atom", "cohesive energy": "eV per atom"}, "notes": ["A measured enthalpy of formation is usually for about 298 K, and from the elements in their standard states. It includes zero-point motion and the heat that the compound and its elements take up from 0 K, which a calculated formation energy leaves out.", "The measured volume is a single paper's, mostly at room temperature, and other papers' can differ from it by 1 or 2%.", "The starting structure is a measured one from the Crystallography Open Database, with 3 atoms in the primitive cell.", "A method without structure_from relaxed the crystal itself. Its time sums all of its runs on this crystal, with any search of magnetic orders. A method with structure_from starts from that ground state, whose runs its time leaves out, and so does one with relaxed_again_from, which then relaxes the crystal by its own method. Runs on elements and free atoms, which many crystals share, are mostly left out too. Machines differ, so like runs' times can differ severalfold. K-points are counted before symmetry."], "measured": [{"quantity": "enthalpy of formation", "value": -0.692, "conditions": "give or take 0.033, derived from data at 1,740 to 1,900 K, at 298 K, from equilibrium pressures of CO, taken here to be of the form with space group P-3m1", "source": "Kulkarni and Worrell, Metallurgical Transactions, 1973"}, {"quantity": "cohesive energy", "value": 8.57, "conditions": "as an enthalpy, which we made from the first enthalpy of formation above and the elements' measured enthalpies of atomisation at 298 K", "source": "for the elements, McBride et al., NASA Glenn Coefficients for Calculating Thermodynamic Properties of Individual Species, 2002; Cox et al., CODATA Key Values for Thermodynamics, 1989", "remark": "Vibrations, and the free atoms' spin–orbit coupling, usually put such a value below the cohesive energy that is calculated without them, most of all with light or with heavy elements."}], "calculated": {"learned potentials": [{"method": "MACE-MPA-0 (a learned potential that was trained on PBE), at its own relaxed structure and not DFT's", "program": "UPET 0.3.1; MACE 0.3.16; ASE 3.30", "values": {"formation energy": -0.589}, "minus_measured": {"formation energy": 0.103}, "vCPU_hours": 0.19, "longest_run": "The learned potentials MACE-MPA-0, PET-MAD, PET-OMat and PET-OMATPES, relaxation in each (12 atoms): 25 s on 4 vCPUs (Intel Xeon)", "time_is_shared_with": ["PET-MAD", "PET-OMATPES", "PET-OMat"]}, {"method": "PET-MAD (a learned potential that was trained on r²SCAN), at its own relaxed structure and not DFT's", "program": "UPET 0.3.1; MACE 0.3.16; ASE 3.30", "values": {"formation energy": -0.686}, "minus_measured": {"formation energy": 0.006}, "vCPU_hours": 0.19, "longest_run": "The learned potentials MACE-MPA-0, PET-MAD, PET-OMat and PET-OMATPES, relaxation in each (12 atoms): 25 s on 4 vCPUs (Intel Xeon)", "time_is_shared_with": ["PET-OMATPES", "PET-OMat", "MACE-MPA-0"]}, {"method": "PET-OMat (a learned potential that was trained on PBE), at its own relaxed structure and not DFT's", "program": "UPET 0.3.1; MACE 0.3.16; ASE 3.30", "values": {"formation energy": -0.6}, "minus_measured": {"formation energy": 0.092}, "vCPU_hours": 0.19, "longest_run": "The learned potentials MACE-MPA-0, PET-MAD, PET-OMat and PET-OMATPES, relaxation in each (12 atoms): 25 s on 4 vCPUs (Intel Xeon)", "time_is_shared_with": ["PET-MAD", "PET-OMATPES", "MACE-MPA-0"]}, {"method": "PET-OMATPES (a learned potential that was trained on r²SCAN), at its own relaxed structure and not DFT's", "program": "UPET 0.3.1; MACE 0.3.16; ASE 3.30", "values": {"formation energy": -0.687}, "minus_measured": {"formation energy": 0.005}, "vCPU_hours": 0.19, "longest_run": "The learned potentials MACE-MPA-0, PET-MAD, PET-OMat and PET-OMATPES, relaxation in each (12 atoms): 25 s on 4 vCPUs (Intel Xeon)", "time_is_shared_with": ["PET-MAD", "PET-OMat", "MACE-MPA-0"]}], "the local density approximation": [{"method": "LDA", "program": "our DFT code", "notes": ["Its PAW files were made for PBE, and in tests two programs' LDA formation energies typically differed by 0.01 eV per atom, and by 0.02 in oxides."], "values": {"formation energy": -0.652}, "minus_measured": {"formation energy": 0.04}, "volume_above_measured_percent": -3.0, "vCPU_hours": 0.069, "longest_run": "Our DFT code, LDA relaxation (3 atoms, 1,125 k-points, 5 steps): 9 s on 4 vCPUs (Intel Xeon)"}], "GGAs": [{"method": "BLYP", "program": "our DFT code", "values": {"formation energy": -0.541}, "minus_measured": {"formation energy": 0.151}, "volume_above_measured_percent": 4.5, "vCPU_hours": 0.063, "longest_run": "Our DFT code, BLYP relaxation (3 atoms, 5,616 k-points, 5 steps): 19 s on 4 vCPUs (Intel Xeon)"}, {"method": "PBE", "program": "VASP 6.6.1", "values": {"formation energy": -0.609}, "minus_measured": {"formation energy": 0.083}, "volume_above_measured_percent": 1.4}, {"method": "PBE", "program": "our DFT code", "values": {"formation energy": -0.617}, "minus_measured": {"formation energy": 0.075}, "volume_above_measured_percent": 1.3, "vCPU_hours": 0.07, "longest_run": "Our DFT code, PBE single point with band energies (3 atoms, 1,352 k-points, bands at 540 k-points): 11 s on 4 vCPUs (Intel Xeon)"}, {"method": "PBEsol", "program": "our DFT code", "values": {"formation energy": -0.662}, "minus_measured": {"formation energy": 0.03}, "volume_above_measured_percent": -1.2, "vCPU_hours": 0.059, "longest_run": "Our DFT code, PBEsol single point with band energies (3 atoms, 1,352 k-points, bands at 572 k-points): 11 s on 4 vCPUs (Intel Xeon)"}, {"method": "PBEsol", "program": "VASP 6.6.1", "values": {"formation energy": -0.655}, "minus_measured": {"formation energy": 0.037}, "volume_above_measured_percent": -1.2}, {"method": "revPBE", "program": "our DFT code", "values": {"formation energy": -0.601}, "minus_measured": {"formation energy": 0.091}, "volume_above_measured_percent": 2.3, "vCPU_hours": 0.06, "longest_run": "Our DFT code, revPBE single point with band energies (3 atoms, 1,352 k-points, bands at 540 k-points): 11 s on 4 vCPUs (Intel Xeon)"}, {"method": "RPBE", "program": "our DFT code", "values": {"formation energy": -0.597}, "minus_measured": {"formation energy": 0.095}, "volume_above_measured_percent": 2.7, "vCPU_hours": 0.061, "longest_run": "Our DFT code, RPBE relaxation (3 atoms, 5,616 k-points, 5 steps): 19 s on 4 vCPUs (Intel Xeon)"}], "GGAs with dispersion forces": [{"method": "BEEF-vdW", "program": "VASP 6.6.1", "values": {"formation energy": -0.597}, "minus_measured": {"formation energy": 0.095}, "volume_above_measured_percent": 1.2}, {"method": "optB86b-vdW", "program": "VASP 6.6.1", "values": {"formation energy": -0.649}, "minus_measured": {"formation energy": 0.043}, "volume_above_measured_percent": 0.0}, {"method": "optB88-vdW", "program": "VASP 6.6.1", "values": {"formation energy": -0.625}, "minus_measured": {"formation energy": 0.067}, "volume_above_measured_percent": 1.1}, {"method": "PBE+D3", "program": "our DFT code", "values": {"formation energy": -0.639}, "minus_measured": {"formation energy": 0.053}, "volume_above_measured_percent": -1.0, "vCPU_hours": 0.066, "longest_run": "Our DFT code, PBE+D3 single point with band energies (3 atoms, 1,352 k-points, bands at 540 k-points): 11 s on 4 vCPUs (Intel Xeon)"}, {"method": "rev-vdW-DF2", "program": "VASP 6.6.1", "values": {"formation energy": -0.643}, "minus_measured": {"formation energy": 0.049}, "volume_above_measured_percent": 0.1}, {"method": "revPBE+D3", "program": "our DFT code", "values": {"formation energy": -0.655}, "minus_measured": {"formation energy": 0.037}, "volume_above_measured_percent": -2.0, "vCPU_hours": 0.066, "longest_run": "Our DFT code, revPBE+D3 relaxation (3 atoms, 6,174 k-points, 5 steps): 22 s on 4 vCPUs (Intel Xeon)"}, {"method": "rVV10", "program": "VASP 6.6.1", "values": {"formation energy": -0.534}, "minus_measured": {"formation energy": 0.158}, "volume_above_measured_percent": 3.0}, {"method": "vdW-DF-cx", "program": "VASP 6.6.1", "values": {"formation energy": -0.668}, "minus_measured": {"formation energy": 0.024}, "volume_above_measured_percent": -0.8}, {"method": "vdW-DF2", "program": "VASP 6.6.1", "values": {"formation energy": -0.477}, "minus_measured": {"formation energy": 0.215}, "volume_above_measured_percent": 6.3}, {"method": "vdW-DF3-opt2", "program": "VASP 6.6.1", "values": {"formation energy": -0.645}, "minus_measured": {"formation energy": 0.047}, "volume_above_measured_percent": -0.1}, {"method": "BEEF-vdW, with its ensemble's spread", "program": "VASP 6.6.1", "relaxed_again_from": "r²SCAN", "uncertainty_of_the_calculation": {"formation energy": 0.14}, "values": {"formation energy": -0.597}, "minus_measured": {"formation energy": 0.095}}], "meta-GGAs": [{"method": "LAK", "program": "VASP 6.6.1", "values": {"formation energy": -0.681}, "minus_measured": {"formation energy": 0.011}, "volume_above_measured_percent": 2.2}, {"method": "MS2", "program": "VASP 6.6.1", "values": {"formation energy": -0.586}, "minus_measured": {"formation energy": 0.106}, "volume_above_measured_percent": -1.3}, {"method": "OFR2", "program": "VASP 6.6.1", "notes": ["In our tests this functional took one or more elements, which it isn't run on, to energies that seem too low by over 0.1 eV per atom. A compound could do the same."], "values": {"formation energy": -0.663}, "minus_measured": {"formation energy": 0.029}, "volume_above_measured_percent": -0.6}, {"method": "revTPSS", "program": "VASP 6.6.1", "notes": ["In our tests this functional took one or more elements, which it isn't run on, to energies that seem too low by over 0.1 eV per atom. A compound could do the same."], "values": {"formation energy": -0.675}, "minus_measured": {"formation energy": 0.017}, "volume_above_measured_percent": -1.0}, {"method": "r²SCAN", "program": "our DFT code", "values": {"formation energy": -0.698, "cohesive energy": 8.54}, "minus_measured": {"formation energy": -0.006, "cohesive energy": -0.03}, "volume_above_measured_percent": 0.2, "vCPU_hours": 0.1, "longest_run": "Our DFT code, r²SCAN single point with density of states (3 atoms, 3,600 k-points): 22 s on 4 vCPUs (Intel Xeon)"}, {"method": "r²SCAN", "program": "VASP 6.6.1", "values": {"formation energy": -0.692, "cohesive energy": 8.49}, "minus_measured": {"formation energy": 0.0, "cohesive energy": -0.08}, "volume_above_measured_percent": 0.1}, {"method": "r²SCAN", "program": "ABINIT 10.8.3", "values": {"formation energy": -0.686}, "minus_measured": {"formation energy": 0.006}, "volume_above_measured_percent": 0.3}, {"method": "r²SCAN+D3", "program": "our DFT code", "values": {"formation energy": -0.706}, "minus_measured": {"formation energy": -0.014}, "volume_above_measured_percent": -0.8, "vCPU_hours": 0.091, "longest_run": "Our DFT code, r²SCAN+D3 single point with band energies (3 atoms, 1,352 k-points, bands at 540 k-points): 13 s on 4 vCPUs (Intel Xeon)"}, {"method": "r²SCAN+D4", "program": "our DFT code", "values": {"formation energy": -0.704}, "minus_measured": {"formation energy": -0.012}, "volume_above_measured_percent": -0.2, "vCPU_hours": 0.12, "longest_run": "Our DFT code, r²SCAN+D4 relaxation (3 atoms, 6,174 k-points, 7 steps): 19 s on 16 vCPUs (AMD EPYC)"}, {"method": "r²SCAN+rVV10", "program": "our DFT code", "values": {"formation energy": -0.716, "cohesive energy": 8.85}, "minus_measured": {"formation energy": -0.024, "cohesive energy": 0.28}, "volume_above_measured_percent": -0.4, "vCPU_hours": 0.1, "longest_run": "Our DFT code, r²SCAN+rVV10 single point with band energies (3 atoms, 1,352 k-points, bands at 540 k-points): 12 s on 4 vCPUs (Intel Xeon)"}, {"method": "r²SCAN-L", "program": "VASP 6.6.1", "notes": ["In our tests this functional took one or more elements, which it isn't run on, to energies that seem too low by over 0.1 eV per atom. A compound could do the same."], "values": {"formation energy": -0.625}, "minus_measured": {"formation energy": 0.067}, "volume_above_measured_percent": 0.9}, {"method": "SCAN", "program": "VASP 6.6.1", "values": {"formation energy": -0.599}, "minus_measured": {"formation energy": 0.093}, "volume_above_measured_percent": -1.4}, {"method": "r²SCAN+rVV10, corrected for spin–orbit coupling", "program": "our DFT code", "structure_from": "r²SCAN+rVV10", "spin_orbit_shift_from": {"formation energy": "r²SCAN+rVV10+SOC in our DFT code", "cohesive energy": "r²SCAN+rVV10+SOC in our DFT code"}, "values": {"formation energy": -0.73, "cohesive energy": 8.56}, "minus_measured": {"formation energy": -0.038, "cohesive energy": -0.01}, "vCPU_hours": 0.031, "longest_run": "Our DFT code, r²SCAN+rVV10+SOC single point with density of states (3 atoms, 3,600 k-points): 7 s on 16 vCPUs (AMD EPYC)"}, {"method": "r²SCAN, corrected for spin–orbit coupling", "program": "our DFT code", "structure_from": "r²SCAN", "spin_orbit_shift_from": {"formation energy": "r²SCAN+SOC in our DFT code", "cohesive energy": "r²SCAN+SOC in our DFT code"}, "values": {"formation energy": -0.713, "cohesive energy": 8.26}, "minus_measured": {"formation energy": -0.021, "cohesive energy": -0.31}, "vCPU_hours": 0.036, "longest_run": "Our DFT code, r²SCAN+SOC single point with density of states (3 atoms, 3,600 k-points): 8 s on 16 vCPUs (AMD EPYC)"}], "hybrid functionals": [{"method": "B3LYP", "program": "our DFT code", "values": {"formation energy": -0.68}, "minus_measured": {"formation energy": 0.012}, "volume_above_measured_percent": 2.3, "vCPU_hours": 0.97, "longest_run": "Our DFT code, B3LYP relaxation (3 atoms, 700 k-points, 7 steps): 92 s on 16 vCPUs (AMD EPYC)"}, {"method": "HSE06", "program": "our DFT code", "values": {"formation energy": -0.767}, "minus_measured": {"formation energy": -0.075}, "volume_above_measured_percent": -0.3, "vCPU_hours": 0.91, "longest_run": "Our DFT code, HSE06 relaxation (3 atoms, 700 k-points, 5 steps): 87 s on 16 vCPUs (AMD EPYC)"}, {"method": "HSE06", "program": "VASP 6.6.1", "values": {"formation energy": -0.748}, "minus_measured": {"formation energy": -0.056}, "volume_above_measured_percent": -1.1}, {"method": "HSE06+D3", "program": "our DFT code", "values": {"formation energy": -0.782}, "minus_measured": {"formation energy": -0.09}, "volume_above_measured_percent": -3.4, "vCPU_hours": 0.81, "longest_run": "Our DFT code, HSE06+D3 relaxation (3 atoms, 700 k-points, 6 steps): 73 s on 16 vCPUs (AMD EPYC)"}, {"method": "HSEsol", "program": "our DFT code", "values": {"formation energy": -0.789}, "minus_measured": {"formation energy": -0.097}, "volume_above_measured_percent": -1.9, "vCPU_hours": 1.0, "longest_run": "Our DFT code, HSEsol relaxation (3 atoms, 700 k-points, 6 steps): 84 s on 16 vCPUs (AMD EPYC)"}, {"method": "PBE0", "program": "our DFT code", "values": {"formation energy": -0.789}, "minus_measured": {"formation energy": -0.097}, "volume_above_measured_percent": -0.3, "vCPU_hours": 1.6, "longest_run": "Our DFT code, PBE0 relaxation (3 atoms, 700 k-points, 5 steps): 4.1 min on 16 vCPUs (Intel Xeon)"}, {"method": "r²SCAN0", "program": "our DFT code", "values": {"formation energy": -0.825}, "minus_measured": {"formation energy": -0.133}, "volume_above_measured_percent": -0.9, "vCPU_hours": 1.2, "longest_run": "Our DFT code, r²SCAN0 relaxation (3 atoms, 700 k-points, 6 steps): 2.1 min on 16 vCPUs (AMD EPYC)"}, {"method": "r²SCANh", "program": "our DFT code", "values": {"formation energy": -0.749}, "minus_measured": {"formation energy": -0.057}, "volume_above_measured_percent": -0.2, "vCPU_hours": 0.88, "longest_run": "Our DFT code, r²SCANh relaxation (3 atoms, 700 k-points, 5 steps): 88 s on 16 vCPUs (AMD EPYC)"}, {"method": "HSE06, corrected for spin–orbit coupling", "program": "our DFT code", "structure_from": "HSE06", "spin_orbit_shift_from": {"formation energy": "r²SCAN+SOC in our DFT code"}, "values": {"formation energy": -0.782}, "minus_measured": {"formation energy": -0.09}, "vCPU_hours": 0.031, "longest_run": "Our DFT code, r²SCAN+SOC single point with density of states (3 atoms, 3,600 k-points): 7 s on 16 vCPUs (AMD EPYC)"}], "the RPA": [{"method": "RPA", "program": "VASP 6.6.1", "structure_from": "r²SCAN", "uncertainty_of_the_calculation": {"formation energy": 0.03, "cohesive energy": 0.18}, "notes": ["The RPA's orbitals, r²SCAN's and not PBEsol's, were chosen here partly because they matched measured energies and volumes slightly better, in tests that may have included this crystal."], "values": {"formation energy": -0.7, "cohesive energy": 8.45}, "minus_measured": {"formation energy": -0.01, "cohesive energy": -0.12}}]}, "without_a_value": [{"methods": ["AM05 in VASP"], "why": "It ran, and gave no value of this that we count. Its report says: Elemental C couldn't be calculated in AM05, so there is no formation energy."}, {"methods": ["AFQMC on cohesion, on r²SCAN in our DFT code"], "why": "Our set-up doesn't run it: AFQMC isn't set up for Ta, for want of an atomic dataset with which its Hartree–Fock and RPA parts are known to be sound."}, {"methods": ["diffusion Monte Carlo on cohesion, on r²SCAN in our DFT code"], "why": "Our set-up doesn't run it: As it's set up here, diffusion Monte Carlo takes only an insulator without moments, and this crystal isn't one."}]}